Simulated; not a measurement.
{"formula": "Fe3Al2Si3O12", "space_group": "Ia-3d", "property": "cell", "units": {"volume": "Å³ per atom", "a": "Å"}, "notes": ["The measured volume is a single paper's, mostly at room temperature, and other papers' can differ from it by 1 or 2%.", "A calculated cell leaves out zero-point and thermal expansion, unless its method names them.", "The starting structure is a measured one from the Crystallography Open Database, with 80 atoms in the primitive cell.", "The ground states with a U are in r²SCAN+U (U = 2.5 eV on Fe) and PBE+U (U = 3.5 eV on Fe).", "Each ground state has the lowest of a few collinear magnetic orders, which needn't be the real crystal's.", "A method without structure_from relaxed the crystal itself. Its time sums all of its runs on this crystal, with any search of magnetic orders. A method with structure_from starts from that ground state, whose runs its time leaves out, and so does one with relaxed_again_from, which then relaxes the crystal by its own method. Runs on elements and free atoms, which many crystals share, are mostly left out too. Machines differ, so like runs' times can differ severalfold. K-points are counted before symmetry."], "notes_on_several_methods": [{"methods": ["LDA", "AM05", "PBEsol", "optB86b-vdW", "optB88-vdW", "rev-vdW-DF2", "rVV10", "vdW-DF-cx", "vdW-DF3-opt2"], "note": "The ground state's runs didn't search the filling of the open d or f shell, so a state of lower energy, perhaps with a gap, may have been missed."}], "caution": "Some of these results are doubtful; see the notes after them.", "measured": [{"quantity": "volume", "value": 9.57, "conditions": "at 293 K", "source": "Physics and Chemistry of Minerals 19, 121, 1992; COD 9006109"}, {"quantity": "a", "value": 11.525, "conditions": "at 293 K", "source": "Physics and Chemistry of Minerals 19, 121, 1992; COD 9006109"}], "calculated": {"the local density approximation": [{"method": "LDA", "program": "our DFT code", "values": {"volume": 9.15, "a": 11.355}, "minus_measured": {"volume": -0.42, "a": -0.17}, "volume_above_measured_percent": -4.4, "magnetic_order": "antiferromagnetic", "vCPU_hours": 8.8, "longest_run": "Our DFT code, LDA single point (80 atoms, 3×3×3 k-mesh, spin-polarised, light settings): 3.5 min on 16 vCPUs (AMD EPYC)"}], "GGAs": [{"method": "AM05", "program": "VASP 6.6.1", "values": {"volume": 9.51, "a": 11.503}, "minus_measured": {"volume": -0.06, "a": -0.022}, "volume_above_measured_percent": -0.6, "magnetic_order": "antiferromagnetic, undecided"}, {"method": "BLYP", "program": "our DFT code", "values": {"volume": 10.12, "a": 11.744}, "minus_measured": {"volume": 0.55, "a": 0.219}, "volume_above_measured_percent": 5.8, "magnetic_order": "ferrimagnetic", "vCPU_hours": 17, "longest_run": "Our DFT code, BLYP relaxation (80 atoms, 4×4×4 k-mesh, spin-polarised, 9 steps): 6.6 min on 16 vCPUs (AMD EPYC)"}, {"method": "PBE", "program": "our DFT code", "values": {"volume": 9.84}, "minus_measured": {"volume": 0.27}, "volume_above_measured_percent": 2.9, "magnetic_order": "ferrimagnetic", "vCPU_hours": 17, "longest_run": "Our DFT code, PBE relaxation (80 atoms, 4×4×4 k-mesh, spin-polarised, 7 steps): 6.0 min on 16 vCPUs (AMD EPYC)", "notes_on_the_results": {"notes": ["Its relaxed structure has space group Fdd2."]}}, {"method": "PBEsol", "program": "our DFT code", "values": {"volume": 9.47, "a": 11.485}, "minus_measured": {"volume": -0.1, "a": -0.04}, "volume_above_measured_percent": -1.1, "magnetic_order": "antiferromagnetic, undecided", "vCPU_hours": 7.3, "longest_run": "Our DFT code, PBEsol single point (80 atoms, 5×5×5 k-mesh, spin-polarised): 4.4 min on 16 vCPUs (Intel Xeon)"}, {"method": "revPBE", "program": "our DFT code", "values": {"volume": 10.07, "a": 11.724}, "minus_measured": {"volume": 0.5, "a": 0.199}, "volume_above_measured_percent": 5.3, "magnetic_order": "ferrimagnetic", "vCPU_hours": 16, "longest_run": "Our DFT code, revPBE relaxation (80 atoms, 3×3×3 k-mesh, spin-polarised, 9 steps): 4.9 min on 16 vCPUs (AMD EPYC)"}, {"method": "RPBE", "program": "our DFT code", "values": {"volume": 10.15, "a": 11.755}, "minus_measured": {"volume": 0.58, "a": 0.23}, "volume_above_measured_percent": 6.1, "magnetic_order": "ferrimagnetic", "vCPU_hours": 17, "longest_run": "Our DFT code, RPBE relaxation (80 atoms, 3×3×3 k-mesh, spin-polarised, 8 steps): 6.0 min on 16 vCPUs (Intel Xeon)"}, {"method": "PBEsol, at 300 K with vibrations, on the crystal relaxed again in that", "program": "Our DFT code; the learned potential PET-OMat", "relaxed_again_from": "r²SCAN+U", "calculation": "quasi-harmonic phonons", "magnetic_order_of_its_ground_state": "ferrimagnetic, undecided", "notes": ["Learned potentials only chose its wavevectors and screened its stability."], "values": {"volume": 9.63}, "details": {"volume": "and 9.48 without them"}, "minus_measured": {"volume": 0.06}, "vCPU_hours": 2881, "longest_run": "Our DFT code, PBEsol single point (160 atoms, 18 k-points, spin-polarised): 87 min on 16 vCPUs (Intel Xeon)"}], "GGAs with dispersion forces": [{"method": "BEEF-vdW", "program": "VASP 6.6.1", "values": {"volume": 9.95, "a": 11.675}, "minus_measured": {"volume": 0.38, "a": 0.15}, "volume_above_measured_percent": 3.9, "magnetic_order": "antiferromagnetic"}, {"method": "optB86b-vdW", "program": "VASP 6.6.1", "values": {"volume": 9.64, "a": 11.554}, "minus_measured": {"volume": 0.07, "a": 0.029}, "volume_above_measured_percent": 0.8, "magnetic_order": "antiferromagnetic"}, {"method": "optB88-vdW", "program": "VASP 6.6.1", "values": {"volume": 9.75, "a": 11.596}, "minus_measured": {"volume": 0.18, "a": 0.071}, "volume_above_measured_percent": 1.9, "magnetic_order": "antiferromagnetic, undecided"}, {"method": "PBE+D3", "program": "our DFT code", "caution": "Some of these results are doubtful; see the notes after them.", "values": {"volume": 9.61, "a": 11.542}, "minus_measured": {"volume": 0.04, "a": 0.017}, "volume_above_measured_percent": 0.5, "magnetic_order": "ferrimagnetic", "vCPU_hours": 18, "longest_run": "Our DFT code, PBE+D3 single point with band energies (80 atoms, 4×4×4 k-mesh, bands at 51 k-points, spin-polarised): 9.0 min on 16 vCPUs (AMD EPYC)"}, {"method": "rev-vdW-DF2", "program": "VASP 6.6.1", "values": {"volume": 9.64, "a": 11.554}, "minus_measured": {"volume": 0.07, "a": 0.029}, "volume_above_measured_percent": 0.8, "magnetic_order": "antiferromagnetic, undecided"}, {"method": "revPBE+D3", "program": "our DFT code", "caution": "Some of these results are doubtful; see the notes after them.", "values": {"volume": 9.6, "a": 11.536}, "minus_measured": {"volume": 0.03, "a": 0.011}, "volume_above_measured_percent": 0.3, "magnetic_order": "ferrimagnetic, undecided", "vCPU_hours": 23, "longest_run": "Our DFT code, revPBE+D3 single point with band energies (80 atoms, 4×4×4 k-mesh, bands at 51 k-points, spin-polarised): 18 min on 16 vCPUs (Intel Xeon)"}, {"method": "rVV10", "program": "VASP 6.6.1", "values": {"volume": 9.9, "a": 11.656}, "minus_measured": {"volume": 0.33, "a": 0.131}, "volume_above_measured_percent": 3.4, "magnetic_order": "antiferromagnetic"}, {"method": "vdW-DF-cx", "program": "VASP 6.6.1", "values": {"volume": 9.55, "a": 11.517}, "minus_measured": {"volume": -0.02, "a": -0.008}, "volume_above_measured_percent": -0.2, "magnetic_order": "antiferromagnetic, undecided"}, {"method": "vdW-DF2", "program": "VASP 6.6.1", "values": {"volume": 10.26, "a": 11.796}, "minus_measured": {"volume": 0.69, "a": 0.271}, "volume_above_measured_percent": 7.2, "magnetic_order": "antiferromagnetic"}, {"method": "vdW-DF3-opt2", "program": "VASP 6.6.1", "values": {"volume": 9.6, "a": 11.536}, "minus_measured": {"volume": 0.03, "a": 0.011}, "volume_above_measured_percent": 0.3, "magnetic_order": "antiferromagnetic, undecided"}], "meta-GGAs": [{"method": "LAK", "program": "VASP 6.6.1", "values": {"volume": 9.71, "a": 11.583}, "minus_measured": {"volume": 0.14, "a": 0.058}, "volume_above_measured_percent": 1.5, "magnetic_order": "antiferromagnetic"}, {"method": "MS2", "program": "VASP 6.6.1", "values": {"volume": 9.53, "a": 11.508}, "minus_measured": {"volume": -0.04, "a": -0.017}, "volume_above_measured_percent": -0.4, "magnetic_order": "antiferromagnetic"}, {"method": "r²SCAN", "program": "our DFT code", "values": {"volume": 9.54, "a": 11.515}, "minus_measured": {"volume": -0.03, "a": -0.01}, "volume_above_measured_percent": -0.3, "magnetic_order": "ferrimagnetic, undecided", "vCPU_hours": 23, "longest_run": "Our DFT code, r²SCAN single point (80 atoms, 4×4×4 k-mesh, spin-polarised): 20 min on 16 vCPUs (Intel Xeon)"}, {"method": "r²SCAN", "program": "VASP 6.6.1", "values": {"volume": 9.55, "a": 11.516}, "minus_measured": {"volume": -0.02, "a": -0.009}, "volume_above_measured_percent": -0.2, "magnetic_order": "ferrimagnetic, undecided"}, {"method": "r²SCAN+D3", "program": "our DFT code", "caution": "Some of these results are doubtful; see the notes after them.", "values": {"volume": 9.44, "a": 11.475}, "minus_measured": {"volume": -0.13, "a": -0.05}, "volume_above_measured_percent": -1.3, "magnetic_order": "ferrimagnetic, undecided", "vCPU_hours": 20, "longest_run": "Our DFT code, r²SCAN+D3 relaxation (80 atoms, 3×3×3 k-mesh, spin-polarised, 5 steps): 8.4 min on 16 vCPUs (AMD EPYC)"}, {"method": "r²SCAN+D4", "program": "our DFT code", "values": {"volume": 9.47, "a": 11.484}, "minus_measured": {"volume": -0.1, "a": -0.041}, "volume_above_measured_percent": -1.1, "magnetic_order": "ferrimagnetic, undecided", "vCPU_hours": 18, "longest_run": "Our DFT code, r²SCAN+D4 relaxation (80 atoms, 4×4×4 k-mesh, spin-polarised, 5 steps): 5.6 min on 16 vCPUs (AMD EPYC)"}, {"method": "r²SCAN+rVV10", "program": "our DFT code", "values": {"volume": 9.47, "a": 11.484}, "minus_measured": {"volume": -0.1, "a": -0.041}, "volume_above_measured_percent": -1.1, "magnetic_order": "ferrimagnetic, undecided", "vCPU_hours": 18, "longest_run": "Our DFT code, r²SCAN+rVV10 relaxation (80 atoms, 3×3×3 k-mesh, spin-polarised, 6 steps): 5.0 min on 16 vCPUs (AMD EPYC)"}], "functionals with a Hubbard U": [{"method": "PBE+U", "program": "our DFT code", "values": {"volume": 9.93}, "minus_measured": {"volume": 0.36}, "volume_above_measured_percent": 3.8, "magnetic_order": "antiferromagnetic", "vCPU_hours": 24, "longest_run": "Our DFT code, PBE+U search for the lowest filling of the orbitals (80 atoms, 2×2×2 k-mesh, spin-polarised, light settings): 25 min on 16 vCPUs (Intel Xeon)"}, {"method": "r²SCAN+U", "program": "our DFT code", "values": {"volume": 9.6}, "minus_measured": {"volume": 0.03}, "volume_above_measured_percent": 0.3, "magnetic_order": "ferrimagnetic, undecided", "vCPU_hours": 51, "longest_run": "Our DFT code, r²SCAN+U search for the lowest filling of the orbitals (80 atoms, 2×2×2 k-mesh, spin-polarised, light settings): 47 min on 16 vCPUs (Intel Xeon)"}, {"method": "r²SCAN+U, at 300 K with vibrations", "program": "Our DFT code; the learned potential PET-OMat", "structure_from": "r²SCAN+U", "calculation": "quasi-harmonic phonons", "magnetic_order_of_its_ground_state": "ferrimagnetic, undecided", "notes": ["Learned potentials only chose its wavevectors and screened its stability."], "values": {"volume": 9.73}, "details": {"volume": "and 9.60 without them"}, "minus_measured": {"volume": 0.16}, "vCPU_hours": 432, "longest_run": "Our DFT code, r²SCAN+U single point (160 atoms, 12 k-points, spin-polarised): 15 min on 16 vCPUs (Intel Xeon)"}], "hybrid functionals": [{"method": "B3LYP", "program": "our DFT code", "values": {"volume": 9.81, "a": 11.621}, "minus_measured": {"volume": 0.24, "a": 0.096}, "volume_above_measured_percent": 2.5, "magnetic_order": "ferrimagnetic, undecided", "vCPU_hours": 63, "longest_run": "Our DFT code, r²SCAN single point (80 atoms, 4×4×4 k-mesh, spin-polarised): 20 min on 16 vCPUs (Intel Xeon)"}, {"method": "HSE06", "program": "our DFT code", "values": {"volume": 9.58, "a": 11.528}, "minus_measured": {"volume": 0.01, "a": 0.003}, "volume_above_measured_percent": 0.1, "magnetic_order": "ferrimagnetic, undecided", "vCPU_hours": 58, "longest_run": "Our DFT code, HSE06 single point (80 atoms, 2×2×2 k-mesh, spin-polarised): 21 min on 32 vCPUs (AMD EPYC)"}, {"method": "HSE06+D3", "program": "our DFT code", "caution": "Some of these results are doubtful; see the notes after them.", "values": {"volume": 9.34, "a": 11.434}, "minus_measured": {"volume": -0.23, "a": -0.091}, "volume_above_measured_percent": -2.4, "magnetic_order": "ferrimagnetic, undecided", "vCPU_hours": 69, "longest_run": "Our DFT code, HSE06+D3 single point (80 atoms, 2×2×2 k-mesh, spin-polarised): 30 min on 32 vCPUs (Intel Xeon)"}, {"method": "HSEsol", "program": "our DFT code", "values": {"volume": 9.35, "a": 11.435}, "minus_measured": {"volume": -0.22, "a": -0.09}, "volume_above_measured_percent": -2.3, "magnetic_order": "ferrimagnetic, undecided", "vCPU_hours": 267, "longest_run": "Our DFT code, HSEsol relaxation (80 atoms, 2×2×2 k-mesh, spin-polarised, 9 steps): 3.2 h on 32 vCPUs (Intel Xeon)"}, {"method": "PBE0", "program": "our DFT code", "values": {"volume": 9.57, "a": 11.526}, "minus_measured": {"volume": 0.0, "a": 0.001}, "volume_above_measured_percent": 0.0, "magnetic_order": "ferrimagnetic, undecided", "vCPU_hours": 77, "longest_run": "Our DFT code, PBE0 single point (80 atoms, 2×2×2 k-mesh, spin-polarised): 37 min on 32 vCPUs (Intel Xeon)"}, {"method": "r²SCAN0", "program": "our DFT code", "values": {"volume": 9.41, "a": 11.46}, "minus_measured": {"volume": -0.16, "a": -0.065}, "volume_above_measured_percent": -1.7, "magnetic_order": "ferrimagnetic, undecided", "vCPU_hours": 202, "longest_run": "Our DFT code, r²SCAN0 relaxation (80 atoms, 2×2×2 k-mesh, spin-polarised, 8 steps): 2.5 h on 32 vCPUs (Intel Xeon)"}, {"method": "r²SCANh", "program": "our DFT code", "values": {"volume": 9.49, "a": 11.492}, "minus_measured": {"volume": -0.08, "a": -0.033}, "volume_above_measured_percent": -0.9, "magnetic_order": "ferrimagnetic, undecided", "vCPU_hours": 111, "longest_run": "Our DFT code, r²SCANh relaxation (80 atoms, 2×2×2 k-mesh, spin-polarised, 7 steps): 48 min on 32 vCPUs (AMD EPYC)"}]}, "without_a_value": [{"methods": ["SCAN in VASP"], "why": "Our set-up doesn't run it."}, {"methods": ["revTPSS in VASP"], "why": "It gave no result. It was stopped before it finished."}, {"methods": ["OFR2 in VASP"], "why": "Our set-up doesn't run it."}, {"methods": ["AFQMC on the volume"], "why": "Our set-up doesn't run it: As it's set up here, AFQMC walks closed shells at one k-point, so it takes only an insulator without moments, and this crystal isn't one."}], "notes_on_the_results": {"notes_on_several_methods": [{"methods": ["BLYP", "PBE", "revPBE", "RPBE", "PBE+D3", "revPBE+D3", "r²SCAN in our DFT code", "r²SCAN+D3", "r²SCAN+D4", "r²SCAN+rVV10", "B3LYP", "HSE06", "HSE06+D3", "HSEsol", "PBE0", "r²SCAN0", "r²SCANh"], "note": "Its ground state is ferrimagnetic by opposed spins, unequal in size or number, on sites that are all alike in the starting structure."}, {"methods": ["PBE+D3", "revPBE+D3", "r²SCAN+D3", "HSE06+D3"], "note": "D3's coefficients change steeply with this crystal's size, which may have given it a false cell, energy, modulus or magnetic order."}]}}